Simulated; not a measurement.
{"formula": "As2S3", "space_group": "P2_1/c", "property": "stiffness", "units": {"bulk modulus": "GPa"}, "notes": ["Crystals usually soften as they warm, so a modulus that is measured at room temperature tends to lie below the true one at 0 K.", "The starting structure is a measured one from the Crystallography Open Database, with 20 atoms in the primitive cell.", "A method without structure_from relaxed the crystal itself. Its time sums all of its runs on this crystal, with any search of magnetic orders. A method with structure_from starts from that ground state, whose runs its time leaves out, and so does one with relaxed_again_from, which then relaxes the crystal by its own method. Runs on elements and free atoms, which many crystals share, are mostly left out too. Machines differ, so like runs' times can differ severalfold. K-points are counted before symmetry."], "measured": [{"quantity": "bulk modulus", "value": 13.3, "conditions": "at room temperature, by x-ray diffraction under pressure, on a powder", "source": "Cuenca-Gotor et al., arXiv:1907.11227, 2019"}, {"quantity": "slope of the bulk modulus with pressure", "value": 8.9, "conditions": "at room temperature, by x-ray diffraction under pressure, on a powder", "source": "Cuenca-Gotor et al., arXiv:1907.11227, 2019"}], "calculated": {"hybrid functionals": [{"method": "HSE06+D3, Hill's mean", "program": "dft", "structure_from": "HSE06+D3", "calculation": "small strains in HSE06", "notes": ["The DFT code strained the relaxed crystal in HSE06+D3. Its stresses are corrected for a coarse k-mesh by runs of r²SCAN+rVV10."], "values": {"bulk modulus": 23.9}, "minus_measured": {"bulk modulus": 10.6}, "vCPU_hours": 18, "longest_run": "HSE06+D3 relaxation in a fixed cell for the elastic constants (20 atoms, 12 k-points, 4 steps): 9.1 min on 16 vCPUs (AMD EPYC)", "time_is_shared_with": ["HSE06+D3, Reuss's bound, as under hydrostatic pressure"]}, {"method": "HSE06+D3, Reuss's bound, as under hydrostatic pressure", "program": "dft", "structure_from": "HSE06+D3", "calculation": "small strains in HSE06", "notes": ["The DFT code strained the relaxed crystal in HSE06+D3. Its stresses are corrected for a coarse k-mesh by runs of r²SCAN+rVV10."], "values": {"bulk modulus": 18.1}, "minus_measured": {"bulk modulus": 4.8}, "vCPU_hours": 18, "longest_run": "HSE06+D3 relaxation in a fixed cell for the elastic constants (20 atoms, 12 k-points, 4 steps): 9.1 min on 16 vCPUs (AMD EPYC)", "time_is_shared_with": ["HSE06+D3, Hill's mean"]}, {"method": "HSEsol, Hill's mean", "program": "dft", "structure_from": "HSEsol", "calculation": "small strains in a hybrid", "notes": ["The DFT code strained the relaxed crystal in HSEsol. Its stresses are corrected for a coarse k-mesh by runs of r²SCAN."], "values": {"bulk modulus": 15.5}, "minus_measured": {"bulk modulus": 2.2}, "vCPU_hours": 17, "longest_run": "HSEsol relaxation in a fixed cell for the elastic constants (20 atoms, 12 k-points, 5 steps): 9.8 min on 16 vCPUs (AMD EPYC)", "time_is_shared_with": ["HSEsol, Reuss's bound, as under hydrostatic pressure"]}, {"method": "HSEsol, Reuss's bound, as under hydrostatic pressure", "program": "dft", "structure_from": "HSEsol", "calculation": "small strains in a hybrid", "notes": ["The DFT code strained the relaxed crystal in HSEsol. Its stresses are corrected for a coarse k-mesh by runs of r²SCAN."], "values": {"bulk modulus": 8.65}, "minus_measured": {"bulk modulus": -4.65}, "vCPU_hours": 17, "longest_run": "HSEsol relaxation in a fixed cell for the elastic constants (20 atoms, 12 k-points, 5 steps): 9.8 min on 16 vCPUs (AMD EPYC)", "time_is_shared_with": ["HSEsol, Hill's mean"]}, {"method": "PBE0, Hill's mean", "program": "dft", "structure_from": "PBE0", "calculation": "small strains in a hybrid", "notes": ["The DFT code strained the relaxed crystal in PBE0. Its stresses are corrected for a coarse k-mesh by runs of r²SCAN."], "caution": "Some of these results are doubtful; see the notes after them.", "values": {"bulk modulus": 6.63}, "minus_measured": {"bulk modulus": -6.67}, "vCPU_hours": 31, "longest_run": "PBE0 relaxation in a fixed cell for the elastic constants (20 atoms, 8 k-points, 7 steps): 20 min on 16 vCPUs (Intel Xeon)", "time_is_shared_with": ["PBE0, Reuss's bound, as under hydrostatic pressure"], "notes_on_the_results": {"notes": ["Its layers, chains or molecules are all but unbound in this functional, so its volume probably depends on where the relaxation stopped."]}}, {"method": "PBE0, Reuss's bound, as under hydrostatic pressure", "program": "dft", "structure_from": "PBE0", "calculation": "small strains in a hybrid", "notes": ["The DFT code strained the relaxed crystal in PBE0. Its stresses are corrected for a coarse k-mesh by runs of r²SCAN."], "caution": "Some of these results are doubtful; see the notes after them.", "values": {"bulk modulus": 2.73}, "minus_measured": {"bulk modulus": -10.57}, "vCPU_hours": 31, "longest_run": "PBE0 relaxation in a fixed cell for the elastic constants (20 atoms, 8 k-points, 7 steps): 20 min on 16 vCPUs (Intel Xeon)", "time_is_shared_with": ["PBE0, Hill's mean"], "notes_on_the_results": {"notes": ["Its layers, chains or molecules are all but unbound in this functional, so its volume probably depends on where the relaxation stopped."]}}, {"method": "r²SCAN0, Hill's mean", "program": "dft", "structure_from": "r²SCAN0", "calculation": "small strains in a hybrid", "notes": ["The DFT code strained the relaxed crystal in r²SCAN0. Its stresses are corrected for a coarse k-mesh by runs of r²SCAN."], "values": {"bulk modulus": 13.2}, "minus_measured": {"bulk modulus": -0.1}, "vCPU_hours": 25, "longest_run": "r²SCAN0 relaxation in a fixed cell for the elastic constants (20 atoms, 12 k-points, 5 steps): 20 min on 16 vCPUs (Intel Xeon)", "time_is_shared_with": ["r²SCAN0, Reuss's bound, as under hydrostatic pressure"]}, {"method": "r²SCAN0, Reuss's bound, as under hydrostatic pressure", "program": "dft", "structure_from": "r²SCAN0", "calculation": "small strains in a hybrid", "notes": ["The DFT code strained the relaxed crystal in r²SCAN0. Its stresses are corrected for a coarse k-mesh by runs of r²SCAN."], "values": {"bulk modulus": 6.91}, "minus_measured": {"bulk modulus": -6.39}, "vCPU_hours": 25, "longest_run": "r²SCAN0 relaxation in a fixed cell for the elastic constants (20 atoms, 12 k-points, 5 steps): 20 min on 16 vCPUs (Intel Xeon)", "time_is_shared_with": ["r²SCAN0, Hill's mean"]}, {"method": "r²SCANh, Hill's mean", "program": "dft", "structure_from": "r²SCANh", "calculation": "small strains in a hybrid", "notes": ["The DFT code strained the relaxed crystal in r²SCANh. Its stresses are corrected for a coarse k-mesh by runs of r²SCAN."], "values": {"bulk modulus": 13.7}, "minus_measured": {"bulk modulus": 0.4}, "vCPU_hours": 21, "longest_run": "r²SCANh relaxation in a fixed cell for the elastic constants (20 atoms, 12 k-points, 6 steps): 12 min on 16 vCPUs (AMD EPYC)", "time_is_shared_with": ["r²SCANh, Reuss's bound, as under hydrostatic pressure"]}, {"method": "r²SCANh, Reuss's bound, as under hydrostatic pressure", "program": "dft", "structure_from": "r²SCANh", "calculation": "small strains in a hybrid", "notes": ["The DFT code strained the relaxed crystal in r²SCANh. Its stresses are corrected for a coarse k-mesh by runs of r²SCAN."], "values": {"bulk modulus": 7.85}, "minus_measured": {"bulk modulus": -5.45}, "vCPU_hours": 21, "longest_run": "r²SCANh relaxation in a fixed cell for the elastic constants (20 atoms, 12 k-points, 6 steps): 12 min on 16 vCPUs (AMD EPYC)", "time_is_shared_with": ["r²SCANh, Hill's mean"]}]}, "without_a_value": [{"methods": ["small strains in a hybrid, on B3LYP"], "why": "It ran, and gave no value of this that we count. Its report says: There are no elastic constants in B3LYP. The strained cells are first relaxed in r²SCAN, from the hybrid's structure. There a strain of about 1% moves atoms by up to 0.42 Å, too far for the stresses to be taken as linear in it. So in that functional, and at that lattice, the crystal is very soft along that motion, or unstable."}]}